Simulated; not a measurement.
{"formula": "CoCl2", "space_group": "R-3m", "property": "magnetic order and moments", "units": {"spin moment of Co": "μB"}, "notes": ["A real order can be non-collinear, or repeat over a longer distance than any of the few arrangements that are calculated.", "An ordered moment that is measured by neutrons includes the orbital part, and in an antiferromagnet is lowered by zero-point fluctuations of the spins, while a calculated one is the spin within a sphere.", "An atom's calculated moment is the spin within a sphere whose radius is about 0.4 of its shortest bond. That isn't what is measured: in an ionic crystal it leaves out part of the ion's spin, a tenth in one test. So no difference from a measured moment is worked out.", "A calculated order is given here only by its sort, so an antiferromagnetic one may have another pattern than the measured one.", "The measured volume is a single paper's, mostly at room temperature, and other papers' can differ from it by 1 or 2%.", "A ground state's magnetic order is among collinear orders.", "A ground state's spin moment of Co is of the spin within an atomic sphere.", "A hybrid's magnetic order is among a few collinear orders from r²SCAN's search.", "The starting structure is a measured one from the Crystallography Open Database, with 3 atoms in the primitive cell.", "The ground states with a U are in r²SCAN+U+rVV10 (U = 2.3 eV on Co) and PBE+U (U = 3.32 eV on Co).", "Each ground state has the lowest of a few collinear magnetic orders, which needn't be the real crystal's.", "A method without structure_from relaxed the crystal itself. Its time sums all of its runs on this crystal, with any search of magnetic orders. A method with structure_from starts from that ground state, whose runs its time leaves out, and so does one with relaxed_again_from, which then relaxes the crystal by its own method. Runs on elements and free atoms, which many crystals share, are mostly left out too. Machines differ, so like runs' times can differ severalfold. K-points are counted before symmetry."], "caution": "Some of these results are doubtful; see the notes after them.", "measured": [{"quantity": "magnetic order", "value": "antiferromagnetic", "conditions": "with ferromagnetic layers stacked antiferromagnetically along c, at low temperature", "source": "quoted by Hutchings, Journal of Physics C Solid State Physics, 1973"}, {"quantity": "ordered moment of Co", "value": 3, "conditions": "by neutron diffraction", "source": "quoted by McGuire, arXiv:1704.08225, 2017"}], "calculated": {"the local density approximation": [{"method": "LDA", "program": "our DFT code", "notes": ["The ground state's runs didn't search the filling of the open d or f shell, so a state of lower energy, perhaps with a gap, may have been missed."], "values": {"magnetic order": "antiferromagnetic", "spin moment of Co": 2.38}, "volume_above_measured_percent": -14.1, "vCPU_hours": 1.0, "longest_run": "Our DFT code, LDA relaxation (6 atoms, 1,024 k-points, spin-polarised, 7 steps): 98 s on 16 vCPUs (Intel Xeon)"}], "GGAs": [{"method": "AM05", "program": "VASP 6.6.1", "qualified_as": {"magnetic order": "undecided"}, "notes": ["The ground state's runs didn't search the filling of the open d or f shell, so a state of lower energy, perhaps with a gap, may have been missed."], "caution": "Some of these results are doubtful; see the notes after them.", "values": {"magnetic order": "ferromagnetic", "spin moment of Co": 2.46}, "volume_above_measured_percent": 52.6}, {"method": "BLYP", "program": "our DFT code", "qualified_as": {"magnetic order": "undecided"}, "caution": "Some of these results are doubtful; see the notes after them.", "values": {"magnetic order": "ferromagnetic", "spin moment of Co": 2.52}, "volume_above_measured_percent": 78.9, "vCPU_hours": 1.0, "longest_run": "Our DFT code, BLYP relaxation (3 atoms, 256 k-points, spin-polarised, 28 steps): 98 s on 4 vCPUs (Intel Xeon)"}, {"method": "PBE", "program": "VASP 6.6.1", "qualified_as": {"magnetic order": "undecided"}, "values": {"magnetic order": "ferromagnetic", "spin moment of Co": 2.51}, "volume_above_measured_percent": 15.2}, {"method": "PBE", "program": "our DFT code", "qualified_as": {"magnetic order": "undecided"}, "values": {"magnetic order": "antiferromagnetic", "spin moment of Co": 2.51}, "volume_above_measured_percent": 15.3, "vCPU_hours": 0.58, "longest_run": "Our DFT code, PBE relaxation (6 atoms, 289 k-points, spin-polarised, 6 steps): 85 s on 4 vCPUs (Intel Xeon)"}, {"method": "PBEsol", "program": "our DFT code", "qualified_as": {"magnetic order": "its energy against the other sort of order wasn't established"}, "caution": "Some of these results are doubtful; see the notes after them.", "values": {"magnetic order": "antiferromagnetic", "spin moment of Co": 2.38}, "volume_above_measured_percent": -2.5, "vCPU_hours": 4.9, "longest_run": "Our DFT code, PBEsol relaxation (12 atoms, 1,000 k-points, spin-polarised, 2 steps): 5.5 min on 16 vCPUs (Intel Xeon)", "notes_on_the_results": {"notes": ["Its relaxed structure has space group P2_1/m.", "The order that is lowest in the list ends 59 meV per Co above this one. It seems to lack the change of structure that this one has. So that difference may be no coupling of the spins, and the pattern of the opposed spins is in doubt."]}}, {"method": "PBEsol", "program": "VASP 6.6.1", "qualified_as": {"magnetic order": "its energy against the other sort of order wasn't established"}, "caution": "Some of these results are doubtful; see the notes after them.", "values": {"magnetic order": "antiferromagnetic", "spin moment of Co": 2.38}, "volume_above_measured_percent": -3.1, "notes_on_the_results": {"notes": ["Its relaxed structure has space group P2_1/m.", "The order that is lowest in the list ends 57 meV per Co above this one. It seems to lack the change of structure that this one has. So that difference may be no coupling of the spins, and the pattern of the opposed spins is in doubt."]}}, {"method": "revPBE", "program": "our DFT code", "qualified_as": {"magnetic order": "undecided"}, "caution": "Some of these results are doubtful; see the notes after them.", "values": {"magnetic order": "ferromagnetic", "spin moment of Co": 2.54}, "volume_above_measured_percent": 40.7, "vCPU_hours": 0.38, "longest_run": "Our DFT code, revPBE relaxation (3 atoms, 256 k-points, spin-polarised, 21 steps): 49 s on 4 vCPUs (Intel Xeon)"}, {"method": "RPBE", "program": "our DFT code", "qualified_as": {"magnetic order": "undecided"}, "caution": "Some of these results are doubtful; see the notes after them.", "values": {"magnetic order": "ferromagnetic", "spin moment of Co": 2.55}, "volume_above_measured_percent": 29.7, "vCPU_hours": 0.29, "longest_run": "Our DFT code, RPBE relaxation (3 atoms, 256 k-points, spin-polarised, 13 steps): 39 s on 4 vCPUs (Intel Xeon)"}], "GGAs with dispersion forces": [{"method": "BEEF-vdW", "program": "VASP 6.6.1", "qualified_as": {"magnetic order": "undecided"}, "values": {"magnetic order": "ferromagnetic", "spin moment of Co": 2.55}, "volume_above_measured_percent": 7.7}, {"method": "optB86b-vdW", "program": "VASP 6.6.1", "values": {"magnetic order": "antiferromagnetic", "spin moment of Co": 2.48}, "volume_above_measured_percent": -4.8}, {"method": "optB88-vdW", "program": "VASP 6.6.1", "values": {"magnetic order": "antiferromagnetic", "spin moment of Co": 2.49}, "volume_above_measured_percent": -2.9}, {"method": "PBE+D3", "program": "our DFT code", "caution": "Some of these results are doubtful; see the notes after them.", "values": {"magnetic order": "antiferromagnetic", "spin moment of Co": 2.49}, "volume_above_measured_percent": -3.7, "vCPU_hours": 0.55, "longest_run": "Our DFT code, PBE+D3 relaxation (6 atoms, 392 k-points, spin-polarised, 6 steps): 89 s on 4 vCPUs (Intel Xeon)"}, {"method": "rev-vdW-DF2", "program": "VASP 6.6.1", "values": {"magnetic order": "antiferromagnetic", "spin moment of Co": 2.48}, "volume_above_measured_percent": -4.6}, {"method": "revPBE+D3", "program": "our DFT code", "caution": "Some of these results are doubtful; see the notes after them.", "values": {"magnetic order": "antiferromagnetic", "spin moment of Co": 2.51}, "volume_above_measured_percent": -5.2, "vCPU_hours": 0.33, "longest_run": "Our DFT code, revPBE+D3 relaxation (6 atoms, 392 k-points, spin-polarised, 6 steps): 36 s on 4 vCPUs (Intel Xeon)"}, {"method": "rVV10", "program": "VASP 6.6.1", "values": {"magnetic order": "antiferromagnetic", "spin moment of Co": 2.5}, "volume_above_measured_percent": -1.7}, {"method": "vdW-DF-cx", "program": "VASP 6.6.1", "qualified_as": {"magnetic order": "undecided"}, "notes": ["The ground state's runs didn't search the filling of the open d or f shell, so a state of lower energy, perhaps with a gap, may have been missed."], "values": {"magnetic order": "antiferromagnetic", "spin moment of Co": 2.47}, "volume_above_measured_percent": -5.6}, {"method": "vdW-DF2", "program": "VASP 6.6.1", "values": {"magnetic order": "antiferromagnetic", "spin moment of Co": 2.53}, "volume_above_measured_percent": 7.3}, {"method": "vdW-DF3-opt2", "program": "VASP 6.6.1", "values": {"magnetic order": "antiferromagnetic", "spin moment of Co": 2.47}, "volume_above_measured_percent": -6.0}], "meta-GGAs": [{"method": "LAK", "program": "VASP 6.6.1", "qualified_as": {"magnetic order": "undecided"}, "values": {"magnetic order": "ferromagnetic", "spin moment of Co": 2.65}, "volume_above_measured_percent": 2.9}, {"method": "MS2", "program": "VASP 6.6.1", "qualified_as": {"magnetic order": "undecided"}, "values": {"magnetic order": "ferromagnetic", "spin moment of Co": 2.6}, "volume_above_measured_percent": 6.8}, {"method": "revTPSS", "program": "VASP 6.6.1", "qualified_as": {"magnetic order": "undecided"}, "caution": "Some of these results are doubtful; see the notes after them.", "values": {"magnetic order": "ferromagnetic", "spin moment of Co": 2.56}, "volume_above_measured_percent": 22.8}, {"method": "r²SCAN", "program": "our DFT code", "values": {"magnetic order": "antiferromagnetic", "spin moment of Co": 2.61}, "volume_above_measured_percent": 3.1, "vCPU_hours": 0.43, "longest_run": "Our DFT code, r²SCAN relaxation (3 atoms, 196 k-points, spin-polarised, 11 steps): 36 s on 4 vCPUs (Intel Xeon)"}, {"method": "r²SCAN", "program": "VASP 6.6.1", "qualified_as": {"magnetic order": "undecided"}, "values": {"magnetic order": "ferromagnetic", "spin moment of Co": 2.61}, "volume_above_measured_percent": 3.5}, {"method": "r²SCAN+D3", "program": "our DFT code", "caution": "Some of these results are doubtful; see the notes after them.", "values": {"magnetic order": "antiferromagnetic", "spin moment of Co": 2.6}, "volume_above_measured_percent": -2.2, "vCPU_hours": 0.46, "longest_run": "Our DFT code, r²SCAN+D3 relaxation (6 atoms, 392 k-points, spin-polarised, 7 steps): 54 s on 16 vCPUs (Intel Xeon)"}, {"method": "r²SCAN+D4", "program": "our DFT code", "values": {"magnetic order": "antiferromagnetic", "spin moment of Co": 2.6}, "volume_above_measured_percent": -1.1, "vCPU_hours": 0.37, "longest_run": "Our DFT code, r²SCAN+D4 relaxation (3 atoms, 196 k-points, spin-polarised, 11 steps): 46 s on 4 vCPUs (Intel Xeon)"}, {"method": "r²SCAN+rVV10", "program": "our DFT code", "values": {"magnetic order": "antiferromagnetic", "spin moment of Co": 2.6}, "volume_above_measured_percent": -2.8, "vCPU_hours": 0.6, "longest_run": "Our DFT code, r²SCAN+rVV10 relaxation (3 atoms, 196 k-points, spin-polarised, 11 steps): 67 s on 4 vCPUs (Intel Xeon)"}], "functionals with a Hubbard U": [{"method": "PBE+U", "program": "our DFT code", "qualified_as": {"magnetic order": "undecided"}, "values": {"magnetic order": "ferromagnetic", "spin moment of Co": 2.63}, "volume_above_measured_percent": 20.0, "vCPU_hours": 0.96, "longest_run": "Our DFT code, PBE+U relaxation (3 atoms, 196 k-points, spin-polarised, 26 steps): 2.0 min on 4 vCPUs (Intel Xeon)"}, {"method": "r²SCAN+U+rVV10", "program": "our DFT code", "values": {"magnetic order": "antiferromagnetic", "spin moment of Co": 2.67}, "volume_above_measured_percent": -0.8, "vCPU_hours": 0.57, "longest_run": "Our DFT code, r²SCAN+U+rVV10 relaxation (3 atoms, 196 k-points, spin-polarised, 2 steps): 45 s on 4 vCPUs (Intel Xeon)"}, {"method": "PBEsol with its own U and V", "program": "our DFT code", "structure_from": "r²SCAN+U+rVV10", "calculation": "linear response for U and V", "magnetic_order_of_its_ground_state": "antiferromagnetic", "values": {"spin moment of Co": 2.68}, "vCPU_hours": 0.12, "longest_run": "Our DFT code, PBEsol+U+V self-consistent Hubbard parameters by DFPT with ground states and bands (6 atoms, 16 k-points, 16-point q-mesh, spin-polarised): 1.9 min on 4 vCPUs (Intel Xeon)"}, {"method": "r²SCAN with its own U and V", "program": "our DFT code", "structure_from": "r²SCAN+U+rVV10", "calculation": "linear response for U and V in r²SCAN", "magnetic_order_of_its_ground_state": "antiferromagnetic", "values": {"spin moment of Co": 2.74}, "vCPU_hours": 6.8, "longest_run": "Our DFT code, r²SCAN+U+V self-consistent Hubbard parameters by finite-difference linear response in the cell and a supercell, with ground states and bands (48 atoms, 4 k-points, spin-polarised): 25 min on 16 vCPUs (Intel Xeon)"}], "hybrid functionals": [{"method": "B3LYP", "program": "our DFT code", "qualified_as": {"magnetic order": "undecided"}, "caution": "Some of these results are doubtful; see the notes after them.", "values": {"magnetic order": "antiferromagnetic", "spin moment of Co": 2.66}, "volume_above_measured_percent": 49.8, "vCPU_hours": 8.2, "longest_run": "Our DFT code, B3LYP relaxation (3 atoms, 98 k-points, spin-polarised, 19 steps): 16 min on 16 vCPUs (Intel Xeon)"}, {"method": "HSE06", "program": "our DFT code", "qualified_as": {"magnetic order": "undecided"}, "values": {"magnetic order": "antiferromagnetic", "spin moment of Co": 2.69}, "volume_above_measured_percent": 16.2, "vCPU_hours": 5.2, "longest_run": "Our DFT code, HSE06 relaxation (3 atoms, 98 k-points, spin-polarised, 12 steps): 5.7 min on 16 vCPUs (Intel Xeon)"}, {"method": "HSE06+D3", "program": "our DFT code", "qualified_as": {"magnetic order": "undecided"}, "caution": "Some of these results are doubtful; see the notes after them.", "values": {"magnetic order": "antiferromagnetic", "spin moment of Co": 2.68}, "volume_above_measured_percent": -2.5, "vCPU_hours": 5.9, "longest_run": "Our DFT code, HSE06 single point with band energies (6 atoms, 100 k-points, bands at 4 k-points, spin-polarised): 11 min on 16 vCPUs (Intel Xeon)"}, {"method": "HSEsol", "program": "our DFT code", "qualified_as": {"magnetic order": "undecided"}, "values": {"magnetic order": "antiferromagnetic", "spin moment of Co": 2.66}, "volume_above_measured_percent": 4.6, "vCPU_hours": 2.7, "longest_run": "Our DFT code, HSEsol single point with band energies (6 atoms, 64 k-points, bands at 4 k-points, spin-polarised): 2.4 min on 16 vCPUs (Intel Xeon)"}, {"method": "PBE0", "program": "our DFT code", "qualified_as": {"magnetic order": "undecided"}, "values": {"magnetic order": "antiferromagnetic", "spin moment of Co": 2.69}, "volume_above_measured_percent": 16.0, "vCPU_hours": 4.8, "longest_run": "Our DFT code, PBE0 relaxation (3 atoms, 98 k-points, spin-polarised, 12 steps): 7.0 min on 16 vCPUs (Intel Xeon)"}, {"method": "r²SCAN0", "program": "our DFT code", "qualified_as": {"magnetic order": "undecided"}, "values": {"magnetic order": "antiferromagnetic", "spin moment of Co": 2.73}, "volume_above_measured_percent": 4.9, "vCPU_hours": 3.1, "longest_run": "Our DFT code, r²SCAN0 relaxation (6 atoms, 49 k-points, spin-polarised, 5 steps): 4.0 min on 16 vCPUs (Intel Xeon)"}, {"method": "r²SCANh", "program": "our DFT code", "qualified_as": {"magnetic order": "undecided"}, "values": {"magnetic order": "antiferromagnetic", "spin moment of Co": 2.66}, "volume_above_measured_percent": 4.0, "vCPU_hours": 1.5, "longest_run": "Our DFT code, r²SCANh relaxation (6 atoms, 49 k-points, spin-polarised, 4 steps): 76 s on 16 vCPUs (Intel Xeon)"}]}, "without_a_value": [{"methods": ["r²SCAN in ABINIT"], "why": "It gave no result. The electrons did not reach self-consistency."}, {"methods": ["SCAN in VASP"], "why": "Our set-up doesn't run it."}, {"methods": ["r²SCAN-L in VASP"], "why": "It gave no result. The electrons settled in another state when the bands were calculated."}, {"methods": ["OFR2 in VASP"], "why": "Our set-up doesn't run it."}], "notes_on_the_results": {"notes_on_several_methods": [{"methods": ["AM05", "BLYP", "revPBE", "RPBE", "revTPSS", "B3LYP"], "note": "Its relaxation moved far from the starting structure, so its bonding may differ from the real crystal's."}, {"methods": ["AM05", "BLYP", "revPBE", "RPBE", "revTPSS", "B3LYP"], "note": "Its layers, chains or molecules are all but unbound in this functional, so its volume probably depends on where the relaxation stopped."}, {"methods": ["PBE+D3", "revPBE+D3", "r²SCAN+D3", "HSE06+D3"], "note": "D3's coefficients change steeply with this crystal's size, which may have given it a false cell, energy, modulus or magnetic order."}]}}